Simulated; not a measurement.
{"formula": "FeBr2", "space_group": "P-3m1", "property": "magnetic order and moments", "units": {"spin moment of Fe": "μB"}, "notes": ["A real order can be non-collinear, or repeat over a longer distance than any of the few arrangements that are calculated.", "An ordered moment that is measured by neutrons includes the orbital part, and in an antiferromagnet is lowered by zero-point fluctuations of the spins, while a calculated one is the spin within a sphere.", "An atom's calculated moment is the spin within a sphere whose radius is about 0.4 of its shortest bond. That isn't what is measured: in an ionic crystal it leaves out part of the ion's spin, a tenth in one test. So no difference from a measured moment is worked out.", "A calculated order is given here only by its sort, so an antiferromagnetic one may have another pattern than the measured one.", "The measured volume is a single paper's, mostly at room temperature, and other papers' can differ from it by 1 or 2%.", "A ground state's magnetic order is among collinear orders.", "A ground state's spin moment of Fe is of the spin within an atomic sphere.", "A hybrid's magnetic order is among a few collinear orders from r²SCAN's search.", "The starting structure is a measured one from the Crystallography Open Database, with 3 atoms in the primitive cell.", "The ground states with a U are in r²SCAN+U+rVV10 (U = 2.5 eV on Fe) and PBE+U (U = 3.5 eV on Fe).", "Each ground state has the lowest of a few collinear magnetic orders, which needn't be the real crystal's.", "A method without structure_from relaxed the crystal itself. Its time sums all of its runs on this crystal, with any search of magnetic orders. A method with structure_from starts from that ground state, whose runs its time leaves out, and so does one with relaxed_again_from, which then relaxes the crystal by its own method. Runs on elements and free atoms, which many crystals share, are mostly left out too. Machines differ, so like runs' times can differ severalfold. K-points are counted before symmetry."], "notes_on_several_methods": [{"methods": ["LDA", "BLYP", "PBE", "PBEsol", "revPBE", "RPBE", "BEEF-vdW", "optB86b-vdW", "optB88-vdW", "PBE+D3", "rev-vdW-DF2", "revPBE+D3", "rVV10", "vdW-DF-cx", "vdW-DF3-opt2"], "note": "The ground state's runs didn't search the filling of the open d or f shell, so a state of lower energy, perhaps with a gap, may have been missed."}], "caution": "Some of these results are doubtful; see the notes after them.", "measured": [{"quantity": "magnetic order", "value": "antiferromagnetic", "conditions": "with ferromagnetic layers stacked antiparallel along c, at low temperature", "source": "quoted by Pleimling and Selke, arXiv:cond-mat/9704065, 1997"}, {"quantity": "ordered moment of Fe", "value": 3.9, "source": "quoted by McGuire, arXiv:1704.08225, 2017"}], "calculated": {"the local density approximation": [{"method": "LDA", "program": "our DFT code", "values": {"magnetic order": "antiferromagnetic", "spin moment of Fe": 3.35}, "volume_above_measured_percent": -14.0, "vCPU_hours": 0.36, "longest_run": "Our DFT code, LDA relaxation (3 atoms, 576 k-points, spin-polarised, 10 steps): 27 s on 4 vCPUs (AMD EPYC)"}], "GGAs": [{"method": "BLYP", "program": "our DFT code", "qualified_as": {"magnetic order": "undecided"}, "caution": "Some of these results are doubtful; see the notes after them.", "values": {"magnetic order": "ferromagnetic", "spin moment of Fe": 3.49}, "volume_above_measured_percent": 81.5, "vCPU_hours": 1.1, "longest_run": "Our DFT code, BLYP relaxation, unconverged (3 atoms, 576 k-points, spin-polarised, 30 steps): 2.2 min on 4 vCPUs (AMD EPYC)"}, {"method": "PBE", "program": "VASP 6.6.1", "qualified_as": {"magnetic order": "undecided"}, "values": {"magnetic order": "ferromagnetic", "spin moment of Fe": 3.48}, "volume_above_measured_percent": 13.6}, {"method": "PBE", "program": "our DFT code", "qualified_as": {"magnetic order": "undecided"}, "values": {"magnetic order": "antiferromagnetic", "spin moment of Fe": 3.48}, "volume_above_measured_percent": 12.8, "vCPU_hours": 1.0, "longest_run": "Our DFT code, PBE relaxation (6 atoms, 300 k-points, spin-polarised, 13 steps): 87 s on 4 vCPUs (Intel Xeon)"}, {"method": "PBEsol", "program": "our DFT code", "values": {"magnetic order": "antiferromagnetic", "spin moment of Fe": 3.37}, "volume_above_measured_percent": -5.4, "vCPU_hours": 1.2, "longest_run": "Our DFT code, PBEsol relaxation (3 atoms, 576 k-points, spin-polarised, 11 steps): 75 s on 4 vCPUs (Intel Xeon)", "notes_on_the_results": {"notes": ["Its relaxed structure has space group P2_1/m."]}}, {"method": "PBEsol", "program": "VASP 6.6.1", "values": {"magnetic order": "antiferromagnetic", "spin moment of Fe": 3.37}, "volume_above_measured_percent": -5.4, "notes_on_the_results": {"notes": ["Its relaxed structure has space group P2_1/m."]}}, {"method": "revPBE", "program": "our DFT code", "qualified_as": {"magnetic order": "undecided"}, "caution": "Some of these results are doubtful; see the notes after them.", "values": {"magnetic order": "ferromagnetic", "spin moment of Fe": 3.52}, "volume_above_measured_percent": 40.4, "vCPU_hours": 1.0, "longest_run": "Our DFT code, revPBE relaxation (3 atoms, 450 k-points, spin-polarised, 18 steps): 2.5 min on 4 vCPUs (Intel Xeon)"}, {"method": "RPBE", "program": "our DFT code", "qualified_as": {"magnetic order": "undecided"}, "caution": "Some of these results are doubtful; see the notes after them.", "values": {"magnetic order": "ferromagnetic", "spin moment of Fe": 3.53}, "volume_above_measured_percent": 29.3, "vCPU_hours": 0.98, "longest_run": "Our DFT code, RPBE single point (6 atoms, 96 k-points, spin-polarised, light settings): 2.0 min on 4 vCPUs (Intel Xeon)"}], "GGAs with dispersion forces": [{"method": "BEEF-vdW", "program": "VASP 6.6.1", "qualified_as": {"magnetic order": "undecided"}, "values": {"magnetic order": "antiferromagnetic", "spin moment of Fe": 3.52}, "volume_above_measured_percent": 6.7}, {"method": "optB86b-vdW", "program": "VASP 6.6.1", "values": {"magnetic order": "antiferromagnetic", "spin moment of Fe": 3.45}, "volume_above_measured_percent": -6.1}, {"method": "optB88-vdW", "program": "VASP 6.6.1", "values": {"magnetic order": "antiferromagnetic", "spin moment of Fe": 3.46}, "volume_above_measured_percent": -3.9}, {"method": "PBE+D3", "program": "our DFT code", "caution": "Some of these results are doubtful; see the notes after them.", "values": {"magnetic order": "antiferromagnetic", "spin moment of Fe": 3.46}, "volume_above_measured_percent": -5.4, "vCPU_hours": 0.79, "longest_run": "Our DFT code, PBE+D3 relaxation (3 atoms, 576 k-points, spin-polarised, 16 steps): 55 s on 4 vCPUs (AMD EPYC)"}, {"method": "rev-vdW-DF2", "program": "VASP 6.6.1", "values": {"magnetic order": "antiferromagnetic", "spin moment of Fe": 3.45}, "volume_above_measured_percent": -5.8}, {"method": "revPBE+D3", "program": "our DFT code", "caution": "Some of these results are doubtful; see the notes after them.", "values": {"magnetic order": "antiferromagnetic", "spin moment of Fe": 3.48}, "volume_above_measured_percent": -7.2, "vCPU_hours": 1.2, "longest_run": "Our DFT code, revPBE+D3 relaxation (3 atoms, 576 k-points, spin-polarised, 18 steps): 2.2 min on 4 vCPUs (Intel Xeon)"}, {"method": "rVV10", "program": "VASP 6.6.1", "values": {"magnetic order": "antiferromagnetic", "spin moment of Fe": 3.46}, "volume_above_measured_percent": -2.7}, {"method": "vdW-DF-cx", "program": "VASP 6.6.1", "values": {"magnetic order": "antiferromagnetic", "spin moment of Fe": 3.44}, "volume_above_measured_percent": -7.3}, {"method": "vdW-DF3-opt2", "program": "VASP 6.6.1", "values": {"magnetic order": "antiferromagnetic", "spin moment of Fe": 3.44}, "volume_above_measured_percent": -7.2}], "meta-GGAs": [{"method": "OFR2", "program": "VASP 6.6.1", "qualified_as": {"magnetic order": "undecided"}, "caution": "Some of these results are doubtful; see the notes after them.", "values": {"magnetic order": "antiferromagnetic", "spin moment of Fe": 3.46}, "volume_above_measured_percent": -2.6, "notes_on_the_results": {"notes": ["This order drops a symmetry axis through the Fe ions, whose partly filled d level can then take a filling of its orbitals that parallel spins may have missed. So its difference from parallel spins may not be a coupling of the spins and isn't counted as one, and the order is in doubt."]}}, {"method": "revTPSS", "program": "VASP 6.6.1", "qualified_as": {"magnetic order": "its energy against the other sort of order wasn't established"}, "caution": "Some of these results are doubtful; see the notes after them.", "values": {"magnetic order": "antiferromagnetic", "spin moment of Fe": 3.46}, "volume_above_measured_percent": 27.6, "notes_on_the_results": {"notes": ["Its relaxed structure has space group P-1."]}}, {"method": "r²SCAN", "program": "our DFT code", "qualified_as": {"magnetic order": "undecided"}, "values": {"magnetic order": "antiferromagnetic", "spin moment of Fe": 3.55}, "volume_above_measured_percent": 3.3, "vCPU_hours": 2.7, "longest_run": "Our DFT code, r²SCAN relaxation (3 atoms, 576 k-points, spin-polarised, 11 steps): 2.4 min on 4 vCPUs (Intel Xeon)"}, {"method": "r²SCAN", "program": "VASP 6.6.1", "qualified_as": {"magnetic order": "undecided"}, "values": {"magnetic order": "ferromagnetic", "spin moment of Fe": 3.57}, "volume_above_measured_percent": 3.5}, {"method": "r²SCAN+D3", "program": "our DFT code", "qualified_as": {"magnetic order": "undecided"}, "caution": "Some of these results are doubtful; see the notes after them.", "values": {"magnetic order": "antiferromagnetic", "spin moment of Fe": 3.54}, "volume_above_measured_percent": -2.4, "vCPU_hours": 2.4, "longest_run": "Our DFT code, r²SCAN+D3 relaxation (3 atoms, 576 k-points, spin-polarised, 17 steps): 3.9 min on 4 vCPUs (Intel Xeon)"}, {"method": "r²SCAN+D4", "program": "our DFT code", "qualified_as": {"magnetic order": "undecided"}, "values": {"magnetic order": "antiferromagnetic", "spin moment of Fe": 3.55}, "volume_above_measured_percent": -1.2, "vCPU_hours": 1.4, "longest_run": "Our DFT code, r²SCAN+D4 relaxation (3 atoms, 576 k-points, spin-polarised, 11 steps): 64 s on 4 vCPUs (AMD EPYC)"}, {"method": "r²SCAN+rVV10", "program": "our DFT code", "qualified_as": {"magnetic order": "undecided"}, "values": {"magnetic order": "antiferromagnetic", "spin moment of Fe": 3.54}, "volume_above_measured_percent": -2.7, "vCPU_hours": 2.5, "longest_run": "Our DFT code, r²SCAN+rVV10 relaxation (12 atoms, 72 k-points, spin-polarised, 12 steps): 2.1 min on 16 vCPUs (Intel Xeon)"}], "functionals with a Hubbard U": [{"method": "PBE+U", "program": "our DFT code", "values": {"magnetic order": "antiferromagnetic", "spin moment of Fe": 3.61}, "volume_above_measured_percent": 19.8, "vCPU_hours": 5.9, "longest_run": "Our DFT code, PBE+U relaxation, stopped by an error (6 atoms, 256 k-points, spin-polarised, 30 steps): 14 min on 16 vCPUs (AMD EPYC)", "notes_on_the_results": {"notes": ["Its relaxed structure has space group C2/m."]}}, {"method": "r²SCAN+U+rVV10", "program": "our DFT code", "values": {"magnetic order": "antiferromagnetic", "spin moment of Fe": 3.64}, "volume_above_measured_percent": -0.5, "vCPU_hours": 1.6, "longest_run": "Our DFT code, r²SCAN+U+rVV10 relaxation (3 atoms, 144 k-points, spin-polarised, 14 steps): 94 s on 4 vCPUs (AMD EPYC)", "notes_on_the_results": {"notes": ["Its relaxed structure has space group C2/m."]}}], "hybrid functionals": [{"method": "B3LYP", "program": "our DFT code", "qualified_as": {"magnetic order": "undecided"}, "caution": "Some of these results are doubtful; see the notes after them.", "values": {"magnetic order": "antiferromagnetic", "spin moment of Fe": 3.62}, "volume_above_measured_percent": 51.1, "vCPU_hours": 75, "longest_run": "Our DFT code, B3LYP relaxation (12 atoms, 48 k-points, spin-polarised, 19 steps): 3.4 h on 16 vCPUs (AMD EPYC)"}, {"method": "HSE06", "program": "our DFT code", "qualified_as": {"magnetic order": "undecided"}, "values": {"magnetic order": "antiferromagnetic", "spin moment of Fe": 3.64}, "volume_above_measured_percent": 14.7, "vCPU_hours": 33, "longest_run": "Our DFT code, HSE06 relaxation (12 atoms, 48 k-points, spin-polarised, 11 steps): 37 min on 16 vCPUs (AMD EPYC)"}, {"method": "HSE06+D3", "program": "our DFT code", "qualified_as": {"magnetic order": "undecided"}, "caution": "Some of these results are doubtful; see the notes after them.", "values": {"magnetic order": "antiferromagnetic", "spin moment of Fe": 3.62}, "volume_above_measured_percent": -4.6, "vCPU_hours": 17, "longest_run": "Our DFT code, HSE06+D3 relaxation (12 atoms, 48 k-points, spin-polarised, 7 steps): 24 min on 16 vCPUs (AMD EPYC)"}, {"method": "HSEsol", "program": "our DFT code", "qualified_as": {"magnetic order": "undecided"}, "values": {"magnetic order": "antiferromagnetic", "spin moment of Fe": 3.61}, "volume_above_measured_percent": 2.8, "vCPU_hours": 21, "longest_run": "Our DFT code, HSEsol relaxation (12 atoms, 48 k-points, spin-polarised, 7 steps): 37 min on 16 vCPUs (Intel Xeon)"}, {"method": "PBE0", "program": "our DFT code", "qualified_as": {"magnetic order": "undecided"}, "values": {"magnetic order": "antiferromagnetic", "spin moment of Fe": 3.65}, "volume_above_measured_percent": 14.7, "vCPU_hours": 29, "longest_run": "Our DFT code, PBE0 relaxation (12 atoms, 48 k-points, spin-polarised, 10 steps): 37 min on 16 vCPUs (AMD EPYC)"}, {"method": "r²SCAN0", "program": "our DFT code", "qualified_as": {"magnetic order": "undecided"}, "values": {"magnetic order": "ferromagnetic", "spin moment of Fe": 3.69}, "volume_above_measured_percent": 5.1, "vCPU_hours": 14, "longest_run": "Our DFT code, r²SCAN0 relaxation (12 atoms, 48 k-points, spin-polarised, 5 steps): 18 min on 16 vCPUs (AMD EPYC)"}, {"method": "r²SCANh", "program": "our DFT code", "qualified_as": {"magnetic order": "undecided"}, "values": {"magnetic order": "antiferromagnetic", "spin moment of Fe": 3.62}, "volume_above_measured_percent": 4.1, "vCPU_hours": 12, "longest_run": "Our DFT code, r²SCANh relaxation (12 atoms, 48 k-points, spin-polarised, 4 steps): 16 min on 16 vCPUs (Intel Xeon)"}]}, "without_a_value": [{"methods": ["AM05 in VASP", "r²SCAN in ABINIT"], "why": "It gave no result. The electrons did not reach self-consistency."}, {"methods": ["vdW-DF2 in VASP", "LAK in VASP", "MS2 in VASP", "r²SCAN-L in VASP"], "why": "It gave no result. The electrons settled in another state when the bands were calculated."}, {"methods": ["SCAN in VASP"], "why": "Our set-up doesn't run it."}], "notes_on_the_results": {"notes_on_several_methods": [{"methods": ["BLYP", "revPBE", "RPBE", "B3LYP"], "note": "Its relaxation moved far from the starting structure, so its bonding may differ from the real crystal's."}, {"methods": ["BLYP", "revPBE", "RPBE", "revTPSS", "B3LYP"], "note": "Its layers, chains or molecules are all but unbound in this functional, so its volume probably depends on where the relaxation stopped."}, {"methods": ["PBE+D3", "revPBE+D3", "r²SCAN+D3", "HSE06+D3"], "note": "D3's coefficients change steeply with this crystal's size, which may have given it a false cell, energy, modulus or magnetic order."}]}}